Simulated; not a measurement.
{"formula": "NaCl", "space_group": "Fm-3m", "property": "cell", "units": {"volume": "Å³ per atom", "a": "Å"}, "notes": ["The measured volume is a single paper's, mostly at room temperature, and other papers' can differ from it by 1 or 2%.", "A calculated cell leaves out zero-point and thermal expansion, unless its method names them.", "The starting structure is a measured one from the Crystallography Open Database, with 2 atoms in the primitive cell.", "A method without structure_from relaxed the crystal itself. Its time sums all of its runs on this crystal, with any search of magnetic orders. A method with structure_from starts from that ground state, whose runs its time leaves out, and so does one with relaxed_again_from, which then relaxes the crystal by its own method. Runs on elements and free atoms, which many crystals share, are mostly left out too. Machines differ, so like runs' times can differ severalfold. K-points are counted before symmetry."], "measured": [{"quantity": "volume", "value": 22.41, "conditions": "at 295 K", "source": "Jürgens et al., Inorganic Chemistry, 2000; COD 4300180"}, {"quantity": "a", "value": 5.639, "conditions": "at 295 K", "source": "Jürgens et al., Inorganic Chemistry, 2000; COD 4300180"}], "calculated": {"learned potentials": [{"method": "MACE-MPA-0 (a learned potential that was trained on PBE), at its own relaxed structure and not DFT's", "program": "UPET 0.3.1; MACE 0.3.16; ASE 3.30", "calculation": "a look by learned potentials", "values": {"volume": 23.31}, "minus_measured": {"volume": 0.9}, "vCPU_hours": 0.2, "longest_run": "The learned potentials MACE-MPA-0, PET-MAD, PET-OMat and PET-OMATPES, relaxation in each (16 atoms): 42 s on 4 vCPUs (AMD EPYC)", "time_is_shared_with": ["PET-MAD", "PET-OMATPES", "PET-OMat"]}, {"method": "PET-MAD (a learned potential that was trained on r²SCAN), at its own relaxed structure and not DFT's", "program": "UPET 0.3.1; MACE 0.3.16; ASE 3.30", "calculation": "a look by learned potentials", "values": {"volume": 22.02}, "minus_measured": {"volume": -0.39}, "vCPU_hours": 0.2, "longest_run": "The learned potentials MACE-MPA-0, PET-MAD, PET-OMat and PET-OMATPES, relaxation in each (16 atoms): 42 s on 4 vCPUs (AMD EPYC)", "time_is_shared_with": ["PET-OMATPES", "PET-OMat", "MACE-MPA-0"]}, {"method": "PET-OMat (a learned potential that was trained on PBE), at its own relaxed structure and not DFT's", "program": "UPET 0.3.1; MACE 0.3.16; ASE 3.30", "calculation": "a look by learned potentials", "values": {"volume": 23.11}, "minus_measured": {"volume": 0.7}, "vCPU_hours": 0.2, "longest_run": "The learned potentials MACE-MPA-0, PET-MAD, PET-OMat and PET-OMATPES, relaxation in each (16 atoms): 42 s on 4 vCPUs (AMD EPYC)", "time_is_shared_with": ["PET-MAD", "PET-OMATPES", "MACE-MPA-0"]}, {"method": "PET-OMATPES (a learned potential that was trained on r²SCAN), at its own relaxed structure and not DFT's", "program": "UPET 0.3.1; MACE 0.3.16; ASE 3.30", "calculation": "a look by learned potentials", "values": {"volume": 21.78}, "minus_measured": {"volume": -0.63}, "vCPU_hours": 0.2, "longest_run": "The learned potentials MACE-MPA-0, PET-MAD, PET-OMat and PET-OMATPES, relaxation in each (16 atoms): 42 s on 4 vCPUs (AMD EPYC)", "time_is_shared_with": ["PET-MAD", "PET-OMat", "MACE-MPA-0"]}], "the local density approximation": [{"method": "LDA", "program": "our DFT code", "values": {"volume": 20.38, "a": 5.463}, "minus_measured": {"volume": -2.03, "a": -0.176}, "volume_above_measured_percent": -9.1, "vCPU_hours": 0.0089, "longest_run": "Our DFT code, LDA relaxation (2 atoms, 6×6×6 k-mesh, 4 steps): 3 s on 4 vCPUs (Intel Xeon)"}], "GGAs": [{"method": "AM05", "program": "VASP 6.6.1", "values": {"volume": 22.9, "a": 5.68}, "minus_measured": {"volume": 0.49, "a": 0.041}, "volume_above_measured_percent": 2.2}, {"method": "BLYP", "program": "our DFT code", "values": {"volume": 23.9, "a": 5.761}, "minus_measured": {"volume": 1.49, "a": 0.122}, "volume_above_measured_percent": 6.6, "vCPU_hours": 0.0089, "longest_run": "Our DFT code, BLYP relaxation (2 atoms, 6×6×6 k-mesh, 5 steps): 4 s on 4 vCPUs (Intel Xeon)"}, {"method": "PBE", "program": "VASP 6.6.1", "values": {"volume": 23.06, "a": 5.693}, "minus_measured": {"volume": 0.65, "a": 0.054}, "volume_above_measured_percent": 2.9}, {"method": "PBE", "program": "our DFT code", "values": {"volume": 23.1, "a": 5.696}, "minus_measured": {"volume": 0.69, "a": 0.057}, "volume_above_measured_percent": 3.1, "vCPU_hours": 0.0078, "longest_run": "Our DFT code, PBE relaxation (2 atoms, 6×6×6 k-mesh, 5 steps): 2 s on 4 vCPUs (Intel Xeon)"}, {"method": "PBEsol", "program": "our DFT code", "values": {"volume": 21.97, "a": 5.601}, "minus_measured": {"volume": -0.44, "a": -0.038}, "volume_above_measured_percent": -2.0, "vCPU_hours": 0.0067, "longest_run": "Our DFT code, PBEsol relaxation (2 atoms, 6×6×6 k-mesh, 2 steps): 2 s on 4 vCPUs (Intel Xeon)"}, {"method": "PBEsol", "program": "VASP 6.6.1", "values": {"volume": 22.03, "a": 5.606}, "minus_measured": {"volume": -0.38, "a": -0.033}, "volume_above_measured_percent": -1.7}, {"method": "revPBE", "program": "our DFT code", "values": {"volume": 24.7, "a": 5.825}, "minus_measured": {"volume": 2.29, "a": 0.186}, "volume_above_measured_percent": 10.2, "vCPU_hours": 0.0078, "longest_run": "Our DFT code, revPBE single point (2 atoms, 6×6×6 k-mesh, spin-polarised): 3 s on 4 vCPUs (Intel Xeon)"}, {"method": "RPBE", "program": "our DFT code", "values": {"volume": 24.91, "a": 5.841}, "minus_measured": {"volume": 2.5, "a": 0.202}, "volume_above_measured_percent": 11.1, "vCPU_hours": 0.01, "longest_run": "Our DFT code, RPBE relaxation (2 atoms, 6×6×6 k-mesh, 5 steps): 4 s on 4 vCPUs (Intel Xeon)"}, {"method": "PBEsol, at 300 K with vibrations, on the crystal relaxed again in that", "program": "Our DFT code; the learned potential PET-OMAD; the learned potential PET-MAD; the learned potential PET-OMat", "relaxed_again_from": "r²SCAN", "calculation": "quasi-harmonic phonons", "notes": ["Learned potentials only chose its wavevectors and screened its stability."], "values": {"volume": 22.87}, "details": {"volume": "and 21.99 without them"}, "minus_measured": {"volume": 0.46}, "vCPU_hours": 0.16, "longest_run": "Our DFT code, PBEsol single point (8 atoms, 48 k-points): 10 s on 4 vCPUs (Intel Xeon)"}], "GGAs with dispersion forces": [{"method": "BEEF-vdW", "program": "VASP 6.6.1", "values": {"volume": 23.26, "a": 5.709}, "minus_measured": {"volume": 0.85, "a": 0.07}, "volume_above_measured_percent": 3.8}, {"method": "optB86b-vdW", "program": "VASP 6.6.1", "values": {"volume": 22.13, "a": 5.615}, "minus_measured": {"volume": -0.28, "a": -0.024}, "volume_above_measured_percent": -1.3}, {"method": "optB88-vdW", "program": "VASP 6.6.1", "values": {"volume": 22.06, "a": 5.609}, "minus_measured": {"volume": -0.35, "a": -0.03}, "volume_above_measured_percent": -1.6}, {"method": "PBE+D3", "program": "our DFT code", "values": {"volume": 21.7, "a": 5.578}, "minus_measured": {"volume": -0.71, "a": -0.061}, "volume_above_measured_percent": -3.2, "vCPU_hours": 0.0089, "longest_run": "Our DFT code, PBE+D3 single point with band energies (2 atoms, 6×6×6 k-mesh, bands at 68 k-points): 2 s on 4 vCPUs (Intel Xeon)"}, {"method": "rev-vdW-DF2", "program": "VASP 6.6.1", "values": {"volume": 22.19, "a": 5.62}, "minus_measured": {"volume": -0.22, "a": -0.019}, "volume_above_measured_percent": -1.0}, {"method": "revPBE+D3", "program": "our DFT code", "values": {"volume": 21.78, "a": 5.585}, "minus_measured": {"volume": -0.63, "a": -0.054}, "volume_above_measured_percent": -2.8, "vCPU_hours": 0.0089, "longest_run": "Our DFT code, revPBE+D3 relaxation (2 atoms, 6×6×6 k-mesh, 4 steps): 3 s on 4 vCPUs (Intel Xeon)"}, {"method": "rVV10", "program": "VASP 6.6.1", "values": {"volume": 21.95, "a": 5.6}, "minus_measured": {"volume": -0.46, "a": -0.039}, "volume_above_measured_percent": -2.1}, {"method": "vdW-DF-cx", "program": "VASP 6.6.1", "values": {"volume": 22.61, "a": 5.656}, "minus_measured": {"volume": 0.2, "a": 0.017}, "volume_above_measured_percent": 0.9}, {"method": "vdW-DF2", "program": "VASP 6.6.1", "values": {"volume": 22.86, "a": 5.676}, "minus_measured": {"volume": 0.45, "a": 0.037}, "volume_above_measured_percent": 2.0}, {"method": "vdW-DF3-opt2", "program": "VASP 6.6.1", "values": {"volume": 21.86, "a": 5.592}, "minus_measured": {"volume": -0.55, "a": -0.047}, "volume_above_measured_percent": -2.5}], "meta-GGAs": [{"method": "LAK", "program": "VASP 6.6.1", "values": {"volume": 21.41, "a": 5.553}, "minus_measured": {"volume": -1.0, "a": -0.086}, "volume_above_measured_percent": -4.5}, {"method": "MS2", "program": "VASP 6.6.1", "values": {"volume": 21.8, "a": 5.587}, "minus_measured": {"volume": -0.61, "a": -0.052}, "volume_above_measured_percent": -2.8}, {"method": "revTPSS", "program": "VASP 6.6.1", "values": {"volume": 22.64, "a": 5.658}, "minus_measured": {"volume": 0.23, "a": 0.019}, "volume_above_measured_percent": 1.0}, {"method": "r²SCAN", "program": "our DFT code", "values": {"volume": 22.02, "a": 5.606}, "minus_measured": {"volume": -0.39, "a": -0.033}, "volume_above_measured_percent": -1.7, "vCPU_hours": 0.01, "longest_run": "Our DFT code, r²SCAN relaxation (2 atoms, 6×6×6 k-mesh, 3 steps): 4 s on 4 vCPUs (Intel Xeon)"}, {"method": "r²SCAN", "program": "VASP 6.6.1", "values": {"volume": 21.86, "a": 5.592}, "minus_measured": {"volume": -0.55, "a": -0.047}, "volume_above_measured_percent": -2.5}, {"method": "r²SCAN", "program": "ABINIT 10.8.3", "values": {"volume": 22.18, "a": 5.619}, "minus_measured": {"volume": -0.23, "a": -0.02}, "volume_above_measured_percent": -1.0}, {"method": "r²SCAN+D3", "program": "our DFT code", "values": {"volume": 21.43, "a": 5.555}, "minus_measured": {"volume": -0.98, "a": -0.084}, "volume_above_measured_percent": -4.4, "vCPU_hours": 0.012, "longest_run": "Our DFT code, r²SCAN+D3 single point with band energies (2 atoms, 6×6×6 k-mesh, bands at 68 k-points): 3 s on 4 vCPUs (Intel Xeon)"}, {"method": "r²SCAN+D4", "program": "our DFT code", "values": {"volume": 21.83, "a": 5.589}, "minus_measured": {"volume": -0.58, "a": -0.05}, "volume_above_measured_percent": -2.6, "vCPU_hours": 0.013, "longest_run": "Our DFT code, r²SCAN+D4 single point (2 atoms, 6×6×6 k-mesh, spin-polarised): 5 s on 4 vCPUs (Intel Xeon)"}, {"method": "r²SCAN+rVV10", "program": "our DFT code", "values": {"volume": 21.57, "a": 5.567}, "minus_measured": {"volume": -0.84, "a": -0.072}, "volume_above_measured_percent": -3.8, "vCPU_hours": 0.013, "longest_run": "Our DFT code, r²SCAN+rVV10 relaxation (2 atoms, 6×6×6 k-mesh, 4 steps): 4 s on 4 vCPUs (Intel Xeon)"}, {"method": "r²SCAN-L", "program": "VASP 6.6.1", "values": {"volume": 21.6, "a": 5.57}, "minus_measured": {"volume": -0.81, "a": -0.069}, "volume_above_measured_percent": -3.6}, {"method": "SCAN", "program": "VASP 6.6.1", "values": {"volume": 21.53, "a": 5.564}, "minus_measured": {"volume": -0.88, "a": -0.075}, "volume_above_measured_percent": -3.9}, {"method": "r²SCAN, at 300 K with vibrations", "program": "Our DFT code; the learned potential PET-OMAD; the learned potential PET-MAD; the learned potential PET-OMat", "structure_from": "r²SCAN", "calculation": "quasi-harmonic phonons", "notes": ["Learned potentials only chose its wavevectors and screened its stability."], "values": {"volume": 22.84}, "details": {"volume": "and 22.02 without them"}, "minus_measured": {"volume": 0.43}, "vCPU_hours": 0.28, "longest_run": "Our DFT code, r²SCAN single point (8 atoms, 4×4×4 k-mesh): 36 s on 4 vCPUs (Intel Xeon)"}], "hybrid functionals": [{"method": "B3LYP", "program": "our DFT code", "values": {"volume": 23.1, "a": 5.696}, "minus_measured": {"volume": 0.69, "a": 0.057}, "volume_above_measured_percent": 3.1, "vCPU_hours": 0.041, "longest_run": "Our DFT code, r²SCAN relaxation (2 atoms, 6×6×6 k-mesh, 3 steps): 4 s on 4 vCPUs (Intel Xeon)"}, {"method": "HSE06", "program": "our DFT code", "values": {"volume": 22.59, "a": 5.654}, "minus_measured": {"volume": 0.18, "a": 0.015}, "volume_above_measured_percent": 0.8, "vCPU_hours": 0.083, "longest_run": "Our DFT code, HSE06 relaxation (2 atoms, 4×4×4 k-mesh, 4 steps): 12 s on 16 vCPUs (Intel Xeon)"}, {"method": "HSE06", "program": "VASP 6.6.1", "values": {"volume": 22.63, "a": 5.657}, "minus_measured": {"volume": 0.22, "a": 0.018}, "volume_above_measured_percent": 0.9}, {"method": "HSE06+D3", "program": "our DFT code", "values": {"volume": 21.0, "a": 5.518}, "minus_measured": {"volume": -1.41, "a": -0.121}, "volume_above_measured_percent": -6.3, "vCPU_hours": 0.044, "longest_run": "Our DFT code, r²SCAN+rVV10 relaxation (2 atoms, 6×6×6 k-mesh, 4 steps): 4 s on 4 vCPUs (Intel Xeon)"}, {"method": "HSEsol", "program": "our DFT code", "values": {"volume": 21.77, "a": 5.584}, "minus_measured": {"volume": -0.64, "a": -0.055}, "volume_above_measured_percent": -2.9, "vCPU_hours": 0.043, "longest_run": "Our DFT code, HSEsol relaxation (2 atoms, 4×4×4 k-mesh, 4 steps): 5 s on 16 vCPUs (Intel Xeon)"}, {"method": "PBE0", "program": "our DFT code", "values": {"volume": 22.54, "a": 5.649}, "minus_measured": {"volume": 0.13, "a": 0.01}, "volume_above_measured_percent": 0.6, "vCPU_hours": 0.076, "longest_run": "Our DFT code, PBE0 relaxation (2 atoms, 4×4×4 k-mesh, 4 steps): 12 s on 16 vCPUs (Intel Xeon)"}, {"method": "r²SCAN0", "program": "our DFT code", "values": {"volume": 21.92, "a": 5.597}, "minus_measured": {"volume": -0.49, "a": -0.042}, "volume_above_measured_percent": -2.2, "vCPU_hours": 0.042, "longest_run": "Our DFT code, r²SCAN relaxation (2 atoms, 6×6×6 k-mesh, 3 steps): 4 s on 4 vCPUs (Intel Xeon)"}, {"method": "r²SCANh", "program": "our DFT code", "values": {"volume": 22.02, "a": 5.606}, "minus_measured": {"volume": -0.39, "a": -0.033}, "volume_above_measured_percent": -1.7, "vCPU_hours": 0.033, "longest_run": "Our DFT code, r²SCAN relaxation (2 atoms, 6×6×6 k-mesh, 3 steps): 4 s on 4 vCPUs (Intel Xeon)"}], "quantum Monte Carlo and coupled clusters": [{"method": "AFQMC", "program": "Our DFT code; VASP 6.6.1", "structure_from": "r²SCAN", "calculation": "AFQMC on the volume", "qualified_as": {"volume": "in a supercell of 8 atoms, carried to the infinite crystal by the RPA"}, "uncertainty_of_the_calculation": {"volume": 0.29}, "notes": ["Our DFT code calculated the energy by auxiliary-field quantum Monte Carlo (AFQMC) at 19.93, 22.02 and 24.34 Å³ per atom, in a supercell of 8 atoms at one k-point, with a basis made from PBEsol's orbitals. VASP carried it to the infinite crystal by the random-phase approximation (RPA) on Hartree–Fock orbitals."], "values": {"volume": 21.75}, "minus_measured": {"volume": -0.66}}]}, "without_a_value": [{"methods": ["OFR2 in VASP"], "why": "Our set-up doesn't run it."}]}